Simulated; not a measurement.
{"formula": "LaB4", "space_group": "P4/mbm", "property": "cell", "units": {"volume": "Å³ per atom", "a": "Å", "c": "Å"}, "notes": ["The measured volume is a single paper's, mostly at room temperature, and other papers' can differ from it by 1 or 2%.", "A calculated cell leaves out zero-point and thermal expansion, unless its method names them.", "The starting structure is a measured one from the Crystallography Open Database, with 20 atoms in the primitive cell.", "A method without structure_from relaxed the crystal itself. Its time sums all of its runs on this crystal, with any search of magnetic orders. A method with structure_from starts from that ground state, whose runs its time leaves out, and so does one with relaxed_again_from, which then relaxes the crystal by its own method. Runs on elements and free atoms, which many crystals share, are mostly left out too. Machines differ, so like runs' times can differ severalfold. K-points are counted before symmetry."], "measured": [{"quantity": "volume", "value": 11.21, "conditions": "at an unlisted temperature", "source": "Kato et al., Acta Crystallographica B, 1974; COD 2105437"}, {"quantity": "a", "value": 7.324, "conditions": "at an unlisted temperature", "source": "Kato et al., Acta Crystallographica B, 1974; COD 2105437"}, {"quantity": "c", "value": 4.181, "conditions": "at an unlisted temperature", "source": "Kato et al., Acta Crystallographica B, 1974; COD 2105437"}], "calculated": {"learned potentials": [{"method": "MACE-MPA-0 (a learned potential that was trained on PBE), at its own relaxed structure and not DFT's", "program": "UPET 0.3.1; MACE 0.3.16; ASE 3.30", "calculation": "a look by learned potentials", "values": {"volume": 11.22}, "minus_measured": {"volume": 0.01}, "vCPU_hours": 0.35, "longest_run": "The learned potentials MACE-MPA-0, PET-MAD, PET-OMat and PET-OMATPES, relaxation in each (28 atoms): 56 s on 4 vCPUs (AMD EPYC)", "time_is_shared_with": ["PET-MAD", "PET-OMATPES", "PET-OMat"]}, {"method": "PET-MAD (a learned potential that was trained on r²SCAN), at its own relaxed structure and not DFT's", "program": "UPET 0.3.1; MACE 0.3.16; ASE 3.30", "calculation": "a look by learned potentials", "values": {"volume": 11.24}, "minus_measured": {"volume": 0.03}, "vCPU_hours": 0.35, "longest_run": "The learned potentials MACE-MPA-0, PET-MAD, PET-OMat and PET-OMATPES, relaxation in each (28 atoms): 56 s on 4 vCPUs (AMD EPYC)", "time_is_shared_with": ["PET-OMATPES", "PET-OMat", "MACE-MPA-0"]}, {"method": "PET-OMat (a learned potential that was trained on PBE), at its own relaxed structure and not DFT's", "program": "UPET 0.3.1; MACE 0.3.16; ASE 3.30", "calculation": "a look by learned potentials", "values": {"volume": 11.14}, "minus_measured": {"volume": -0.07}, "vCPU_hours": 0.35, "longest_run": "The learned potentials MACE-MPA-0, PET-MAD, PET-OMat and PET-OMATPES, relaxation in each (28 atoms): 56 s on 4 vCPUs (AMD EPYC)", "time_is_shared_with": ["PET-MAD", "PET-OMATPES", "MACE-MPA-0"]}, {"method": "PET-OMATPES (a learned potential that was trained on r²SCAN), at its own relaxed structure and not DFT's", "program": "UPET 0.3.1; MACE 0.3.16; ASE 3.30", "calculation": "a look by learned potentials", "values": {"volume": 11.22}, "minus_measured": {"volume": 0.01}, "vCPU_hours": 0.35, "longest_run": "The learned potentials MACE-MPA-0, PET-MAD, PET-OMat and PET-OMATPES, relaxation in each (28 atoms): 56 s on 4 vCPUs (AMD EPYC)", "time_is_shared_with": ["PET-MAD", "PET-OMat", "MACE-MPA-0"]}], "the local density approximation": [{"method": "LDA", "program": "our DFT code", "values": {"volume": 10.73, "a": 7.212, "c": 4.126}, "minus_measured": {"volume": -0.48, "a": -0.112, "c": -0.055}, "volume_above_measured_percent": -4.3, "vCPU_hours": 0.19, "longest_run": "Our DFT code, LDA single point with band energies (20 atoms, 192 k-points, bands at 26 k-points): 16 s on 4 vCPUs (Intel Xeon)"}], "GGAs": [{"method": "AM05", "program": "VASP 6.6.1", "values": {"volume": 10.93, "a": 7.26, "c": 4.147}, "minus_measured": {"volume": -0.28, "a": -0.064, "c": -0.034}, "volume_above_measured_percent": -2.6}, {"method": "BLYP", "program": "our DFT code", "values": {"volume": 11.52, "a": 7.377, "c": 4.233}, "minus_measured": {"volume": 0.31, "a": 0.053, "c": 0.052}, "volume_above_measured_percent": 2.7, "vCPU_hours": 0.2, "longest_run": "Our DFT code, BLYP single point (20 atoms, 54 k-points, spin-polarised): 15 s on 4 vCPUs (Intel Xeon)"}, {"method": "PBE", "program": "VASP 6.6.1", "values": {"volume": 11.17, "a": 7.31, "c": 4.182}, "minus_measured": {"volume": -0.04, "a": -0.014, "c": 0.001}, "volume_above_measured_percent": -0.4}, {"method": "PBE", "program": "our DFT code", "values": {"volume": 11.18, "a": 7.311, "c": 4.183}, "minus_measured": {"volume": -0.03, "a": -0.013, "c": 0.002}, "volume_above_measured_percent": -0.3, "vCPU_hours": 0.2, "longest_run": "Our DFT code, PBE single point with band energies (20 atoms, 192 k-points, bands at 323 k-points): 16 s on 16 vCPUs (AMD EPYC)"}, {"method": "PBEsol", "program": "our DFT code", "values": {"volume": 10.96, "a": 7.265, "c": 4.152}, "minus_measured": {"volume": -0.25, "a": -0.059, "c": -0.029}, "volume_above_measured_percent": -2.3, "vCPU_hours": 0.19, "longest_run": "Our DFT code, PBEsol single point with band energies (20 atoms, 192 k-points, bands at 338 k-points): 16 s on 16 vCPUs (Intel Xeon)"}, {"method": "PBEsol", "program": "VASP 6.6.1", "values": {"volume": 10.95, "a": 7.264, "c": 4.151}, "minus_measured": {"volume": -0.26, "a": -0.06, "c": -0.03}, "volume_above_measured_percent": -2.3}, {"method": "revPBE", "program": "our DFT code", "values": {"volume": 11.33, "a": 7.343, "c": 4.202}, "minus_measured": {"volume": 0.12, "a": 0.019, "c": 0.021}, "volume_above_measured_percent": 1.0, "vCPU_hours": 0.25, "longest_run": "Our DFT code, revPBE single point with band energies (20 atoms, 192 k-points, bands at 323 k-points): 16 s on 16 vCPUs (AMD EPYC)"}, {"method": "RPBE", "program": "our DFT code", "values": {"volume": 11.38, "a": 7.354, "c": 4.208}, "minus_measured": {"volume": 0.17, "a": 0.03, "c": 0.027}, "volume_above_measured_percent": 1.5, "vCPU_hours": 0.17, "longest_run": "Our DFT code, RPBE single point with band energies (20 atoms, 192 k-points, bands at 6 k-points): 13 s on 4 vCPUs (AMD EPYC)"}], "GGAs with dispersion forces": [{"method": "BEEF-vdW", "program": "VASP 6.6.1", "values": {"volume": 11.2, "a": 7.314, "c": 4.187}, "minus_measured": {"volume": -0.01, "a": -0.01, "c": 0.006}, "volume_above_measured_percent": -0.1}, {"method": "optB86b-vdW", "program": "VASP 6.6.1", "values": {"volume": 11.13, "a": 7.302, "c": 4.175}, "minus_measured": {"volume": -0.08, "a": -0.022, "c": -0.006}, "volume_above_measured_percent": -0.8}, {"method": "optB88-vdW", "program": "VASP 6.6.1", "values": {"volume": 11.21, "a": 7.317, "c": 4.189}, "minus_measured": {"volume": 0.0, "a": -0.007, "c": 0.008}, "volume_above_measured_percent": 0.0}, {"method": "PBE+D3", "program": "our DFT code", "values": {"volume": 10.91, "a": 7.251, "c": 4.152}, "minus_measured": {"volume": -0.3, "a": -0.073, "c": -0.029}, "volume_above_measured_percent": -2.7, "vCPU_hours": 0.2, "longest_run": "Our DFT code, PBE+D3 single point with band energies (20 atoms, 192 k-points, bands at 23 k-points): 19 s on 4 vCPUs (AMD EPYC)"}, {"method": "rev-vdW-DF2", "program": "VASP 6.6.1", "values": {"volume": 11.1, "a": 7.295, "c": 4.172}, "minus_measured": {"volume": -0.11, "a": -0.029, "c": -0.009}, "volume_above_measured_percent": -1.0}, {"method": "revPBE+D3", "program": "our DFT code", "values": {"volume": 10.83, "a": 7.23, "c": 4.144}, "minus_measured": {"volume": -0.38, "a": -0.094, "c": -0.037}, "volume_above_measured_percent": -3.4, "vCPU_hours": 0.17, "longest_run": "Our DFT code, revPBE+D3 single point (20 atoms, 54 k-points, spin-polarised): 15 s on 4 vCPUs (Intel Xeon)"}, {"method": "rVV10", "program": "VASP 6.6.1", "values": {"volume": 11.31, "a": 7.335, "c": 4.204}, "minus_measured": {"volume": 0.1, "a": 0.011, "c": 0.023}, "volume_above_measured_percent": 0.9}, {"method": "vdW-DF-cx", "program": "VASP 6.6.1", "values": {"volume": 11.09, "a": 7.295, "c": 4.167}, "minus_measured": {"volume": -0.12, "a": -0.029, "c": -0.014}, "volume_above_measured_percent": -1.1}, {"method": "vdW-DF2", "program": "VASP 6.6.1", "values": {"volume": 11.63, "a": 7.398, "c": 4.249}, "minus_measured": {"volume": 0.42, "a": 0.074, "c": 0.068}, "volume_above_measured_percent": 3.7}, {"method": "vdW-DF3-opt2", "program": "VASP 6.6.1", "values": {"volume": 11.06, "a": 7.287, "c": 4.167}, "minus_measured": {"volume": -0.15, "a": -0.037, "c": -0.014}, "volume_above_measured_percent": -1.4}], "meta-GGAs": [{"method": "LAK", "program": "VASP 6.6.1", "values": {"volume": 11.38, "a": 7.352, "c": 4.211}, "minus_measured": {"volume": 0.17, "a": 0.028, "c": 0.03}, "volume_above_measured_percent": 1.5}, {"method": "MS2", "program": "VASP 6.6.1", "values": {"volume": 10.99, "a": 7.265, "c": 4.163}, "minus_measured": {"volume": -0.22, "a": -0.059, "c": -0.018}, "volume_above_measured_percent": -2.0}, {"method": "revTPSS", "program": "VASP 6.6.1", "values": {"volume": 11.02, "a": 7.28, "c": 4.158}, "minus_measured": {"volume": -0.19, "a": -0.044, "c": -0.023}, "volume_above_measured_percent": -1.7}, {"method": "r²SCAN", "program": "our DFT code", "values": {"volume": 11.23, "a": 7.322, "c": 4.189}, "minus_measured": {"volume": 0.02, "a": -0.002, "c": 0.008}, "volume_above_measured_percent": 0.1, "vCPU_hours": 0.25, "longest_run": "Our DFT code, r²SCAN single point with band energies (20 atoms, 192 k-points, bands at 323 k-points): 23 s on 16 vCPUs (Intel Xeon)"}, {"method": "r²SCAN", "program": "VASP 6.6.1", "values": {"volume": 11.22, "a": 7.321, "c": 4.187}, "minus_measured": {"volume": 0.01, "a": -0.003, "c": 0.006}, "volume_above_measured_percent": 0.1}, {"method": "r²SCAN", "program": "ABINIT 10.8.3", "values": {"volume": 11.26, "a": 7.329, "c": 4.193}, "minus_measured": {"volume": 0.05, "a": 0.005, "c": 0.012}, "volume_above_measured_percent": 0.4}, {"method": "r²SCAN+D3", "program": "our DFT code", "values": {"volume": 11.1, "a": 7.294, "c": 4.173}, "minus_measured": {"volume": -0.11, "a": -0.03, "c": -0.008}, "volume_above_measured_percent": -1.0, "vCPU_hours": 0.23, "longest_run": "Our DFT code, r²SCAN+D3 single point (20 atoms, 54 k-points, spin-polarised): 19 s on 4 vCPUs (Intel Xeon)"}, {"method": "r²SCAN+D4", "program": "our DFT code", "values": {"volume": 11.12, "a": 7.299, "c": 4.173}, "minus_measured": {"volume": -0.09, "a": -0.025, "c": -0.008}, "volume_above_measured_percent": -0.9, "vCPU_hours": 0.46, "longest_run": "Our DFT code, r²SCAN+D4 single point with band energies (20 atoms, 192 k-points, bands at 323 k-points): 59 s on 16 vCPUs (Intel Xeon)"}, {"method": "r²SCAN+rVV10", "program": "our DFT code", "values": {"volume": 11.17, "a": 7.311, "c": 4.181}, "minus_measured": {"volume": -0.04, "a": -0.013, "c": 0.0}, "volume_above_measured_percent": -0.4, "vCPU_hours": 0.36, "longest_run": "Our DFT code, r²SCAN+rVV10 single point with band energies (20 atoms, 192 k-points, bands at 15 k-points): 24 s on 16 vCPUs (Intel Xeon)"}, {"method": "SCAN", "program": "VASP 6.6.1", "values": {"volume": 11.13, "a": 7.297, "c": 4.179}, "minus_measured": {"volume": -0.08, "a": -0.027, "c": -0.002}, "volume_above_measured_percent": -0.8}], "hybrid functionals": [{"method": "B3LYP", "program": "our DFT code", "values": {"volume": 11.35, "a": 7.341, "c": 4.212}, "minus_measured": {"volume": 0.14, "a": 0.017, "c": 0.031}, "volume_above_measured_percent": 1.2, "vCPU_hours": 0.72, "longest_run": "Our DFT code, B3LYP relaxation (20 atoms, 54 k-points, 5 steps): 2.2 min on 16 vCPUs (AMD EPYC)"}, {"method": "HSE06", "program": "our DFT code", "values": {"volume": 11.09, "a": 7.293, "c": 4.17}, "minus_measured": {"volume": -0.12, "a": -0.031, "c": -0.011}, "volume_above_measured_percent": -1.1, "vCPU_hours": 0.88, "longest_run": "Our DFT code, HSE06 relaxation (20 atoms, 54 k-points, 6 steps): 2.9 min on 16 vCPUs (AMD EPYC)"}, {"method": "HSE06", "program": "VASP 6.6.1", "values": {"volume": 11.07, "a": 7.294, "c": 4.163}, "minus_measured": {"volume": -0.14, "a": -0.03, "c": -0.018}, "volume_above_measured_percent": -1.3}, {"method": "HSE06+D3", "program": "our DFT code", "values": {"volume": 10.75, "a": 7.216, "c": 4.13}, "minus_measured": {"volume": -0.46, "a": -0.108, "c": -0.051}, "volume_above_measured_percent": -4.1, "vCPU_hours": 1.1, "longest_run": "Our DFT code, HSE06+D3 relaxation (20 atoms, 54 k-points, 8 steps): 3.6 min on 16 vCPUs (AMD EPYC)"}, {"method": "HSEsol", "program": "our DFT code", "values": {"volume": 10.94, "a": 7.262, "c": 4.151}, "minus_measured": {"volume": -0.27, "a": -0.062, "c": -0.03}, "volume_above_measured_percent": -2.4, "vCPU_hours": 0.83, "longest_run": "Our DFT code, HSEsol relaxation (20 atoms, 54 k-points, 7 steps): 2.7 min on 16 vCPUs (AMD EPYC)"}, {"method": "PBE0", "program": "our DFT code", "values": {"volume": 11.09, "a": 7.293, "c": 4.17}, "minus_measured": {"volume": -0.12, "a": -0.031, "c": -0.011}, "volume_above_measured_percent": -1.1, "vCPU_hours": 0.95, "longest_run": "Our DFT code, PBE0 relaxation (20 atoms, 54 k-points, 6 steps): 3.1 min on 16 vCPUs (AMD EPYC)"}, {"method": "r²SCAN0", "program": "our DFT code", "values": {"volume": 11.14, "a": 7.305, "c": 4.177}, "minus_measured": {"volume": -0.07, "a": -0.019, "c": -0.004}, "volume_above_measured_percent": -0.6, "vCPU_hours": 1.2, "longest_run": "Our DFT code, r²SCAN0 relaxation (20 atoms, 54 k-points, 6 steps): 4.0 min on 16 vCPUs (Intel Xeon)"}, {"method": "r²SCANh", "program": "our DFT code", "values": {"volume": 11.19, "a": 7.314, "c": 4.185}, "minus_measured": {"volume": -0.02, "a": -0.01, "c": 0.004}, "volume_above_measured_percent": -0.2, "vCPU_hours": 1.0, "longest_run": "Our DFT code, r²SCANh relaxation (20 atoms, 54 k-points, 5 steps): 3.5 min on 16 vCPUs (AMD EPYC)"}]}, "without_a_value": [{"methods": ["r²SCAN-L in VASP"], "why": "Our set-up doesn't run it."}, {"methods": ["OFR2 in VASP"], "why": "Our set-up doesn't run it."}]}